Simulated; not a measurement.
{"formula": "YbAs", "space_group": "Fm-3m", "property": "magnetic order and moments", "units": {"spin moment of Yb": "μB"}, "notes": ["A real order can be non-collinear, or repeat over a longer distance than any of the few arrangements that are calculated.", "An ordered moment that is measured by neutrons includes the orbital part, and in an antiferromagnet is lowered by zero-point fluctuations of the spins, while a calculated one is the spin within a sphere.", "An atom's calculated moment is the spin within a sphere whose radius is about 0.4 of its shortest bond. That isn't what is measured: in an ionic crystal it leaves out part of the ion's spin, a tenth in one test. So no difference from a measured moment is worked out.", "A calculated order is given here only by its sort, so an antiferromagnetic one may have another pattern than the measured one.", "The measured volume is a single paper's, mostly at room temperature, and other papers' can differ from it by 1 or 2%.", "A ground state's magnetic order is among collinear orders.", "A ground state's spin moment of Yb is of the spin within an atomic sphere.", "A hybrid's magnetic order is among a few collinear orders from r²SCAN's search.", "The starting structure is a measured one from the Crystallography Open Database, with 2 atoms in the primitive cell.", "Each ground state has the lowest of a few collinear magnetic orders, which needn't be the real crystal's.", "A method without structure_from relaxed the crystal itself. Its time sums all of its runs on this crystal, with any search of magnetic orders. A method with structure_from starts from that ground state, whose runs its time leaves out, and so does one with relaxed_again_from, which then relaxes the crystal by its own method. Runs on elements and free atoms, which many crystals share, are mostly left out too. Machines differ, so like runs' times can differ severalfold. K-points are counted before symmetry."], "measured": [{"quantity": "magnetic order", "value": "antiferromagnetic", "conditions": "in an fcc type-III pattern, at low temperature", "source": "quoted by Tateiwa et al., arXiv:cond-mat/0107085, 2001"}, {"quantity": "ordered moment of Yb", "value": 0.85, "source": "quoted by Xie et al., arXiv:1906.11383, 2019", "remark": "In Yb the orbital moment adds to the spin and is the larger, so the measured moment can't be compared with a calculated spin, and any nearness of the two is chance."}], "calculated": {"the local density approximation": [{"method": "LDA", "program": "our DFT code", "values": {"magnetic order": "none", "spin moment of Yb": 0.0}, "volume_above_measured_percent": -3.9, "vCPU_hours": 0.081, "longest_run": "Our DFT code, LDA single point (4 atoms, 864 k-points, spin-polarised, light settings): 26 s on 4 vCPUs (AMD EPYC)"}], "GGAs": [{"method": "AM05", "program": "VASP 6.6.1", "values": {"magnetic order": "none", "spin moment of Yb": 0.0}, "volume_above_measured_percent": 0.2}, {"method": "BLYP", "program": "our DFT code", "values": {"magnetic order": "none", "spin moment of Yb": 0.0}, "volume_above_measured_percent": 12.4, "vCPU_hours": 0.054, "longest_run": "Our DFT code, BLYP relaxation (2 atoms, 16×16×16 k-mesh, 4 steps): 9 s on 4 vCPUs (AMD EPYC)"}, {"method": "PBE", "program": "VASP 6.6.1", "values": {"magnetic order": "none", "spin moment of Yb": 0.0}, "volume_above_measured_percent": 6.0}, {"method": "PBE", "program": "our DFT code", "values": {"magnetic order": "none", "spin moment of Yb": 0.0}, "volume_above_measured_percent": 5.8, "vCPU_hours": 0.076, "longest_run": "Our DFT code, PBE relaxation (2 atoms, 12×12×12 k-mesh, 5 steps): 19 s on 4 vCPUs (Intel Xeon)"}, {"method": "PBEsol", "program": "our DFT code", "values": {"magnetic order": "none", "spin moment of Yb": 0.0}, "volume_above_measured_percent": -0.1, "vCPU_hours": 0.094, "longest_run": "Our DFT code, PBEsol single point (4 atoms, 864 k-points, spin-polarised, light settings): 33 s on 4 vCPUs (AMD EPYC)"}, {"method": "PBEsol", "program": "VASP 6.6.1", "values": {"magnetic order": "none", "spin moment of Yb": 0.0}, "volume_above_measured_percent": -0.1}, {"method": "revPBE", "program": "our DFT code", "values": {"magnetic order": "none", "spin moment of Yb": 0.0}, "volume_above_measured_percent": 8.9, "vCPU_hours": 0.049, "longest_run": "Our DFT code, revPBE relaxation (2 atoms, 16×16×16 k-mesh, 3 steps): 8 s on 4 vCPUs (AMD EPYC)"}, {"method": "RPBE", "program": "our DFT code", "values": {"magnetic order": "none", "spin moment of Yb": 0.0}, "volume_above_measured_percent": 10.1, "vCPU_hours": 0.048, "longest_run": "Our DFT code, RPBE relaxation (2 atoms, 12×12×12 k-mesh, 5 steps): 7 s on 4 vCPUs (AMD EPYC)"}], "GGAs with dispersion forces": [{"method": "BEEF-vdW", "program": "VASP 6.6.1", "values": {"magnetic order": "none", "spin moment of Yb": 0.0}, "volume_above_measured_percent": 9.7}, {"method": "optB86b-vdW", "program": "VASP 6.6.1", "values": {"magnetic order": "none", "spin moment of Yb": 0.0}, "volume_above_measured_percent": 2.6}, {"method": "optB88-vdW", "program": "VASP 6.6.1", "values": {"magnetic order": "none", "spin moment of Yb": 0.0}, "volume_above_measured_percent": 4.8}, {"method": "PBE+D3", "program": "our DFT code", "values": {"magnetic order": "none", "spin moment of Yb": 0.0}, "volume_above_measured_percent": 0.8, "vCPU_hours": 0.18, "longest_run": "Our DFT code, PBE+D3 single point (4 atoms, 864 k-points, spin-polarised, light settings): 1.7 min on 4 vCPUs (Intel Xeon)"}, {"method": "rev-vdW-DF2", "program": "VASP 6.6.1", "values": {"magnetic order": "none", "spin moment of Yb": 0.0}, "volume_above_measured_percent": 3.3}, {"method": "revPBE+D3", "program": "our DFT code", "values": {"magnetic order": "none", "spin moment of Yb": 0.0}, "volume_above_measured_percent": -0.7, "vCPU_hours": 0.091, "longest_run": "Our DFT code, revPBE+D3 single point (4 atoms, 864 k-points, spin-polarised, light settings): 25 s on 4 vCPUs (AMD EPYC)"}, {"method": "rVV10", "program": "VASP 6.6.1", "values": {"magnetic order": "none", "spin moment of Yb": 0.0}, "volume_above_measured_percent": 7.1}, {"method": "vdW-DF-cx", "program": "VASP 6.6.1", "values": {"magnetic order": "none", "spin moment of Yb": 0.0}, "volume_above_measured_percent": 1.0}, {"method": "vdW-DF2", "program": "VASP 6.6.1", "values": {"magnetic order": "none", "spin moment of Yb": 0.0}, "volume_above_measured_percent": 15.9}, {"method": "vdW-DF3-opt2", "program": "VASP 6.6.1", "values": {"magnetic order": "none", "spin moment of Yb": 0.0}, "volume_above_measured_percent": 2.7}], "meta-GGAs": [{"method": "OFR2", "program": "VASP 6.6.1", "values": {"magnetic order": "none", "spin moment of Yb": 0.0}, "volume_above_measured_percent": 0.8}, {"method": "revTPSS", "program": "VASP 6.6.1", "values": {"magnetic order": "none", "spin moment of Yb": 0.0}, "volume_above_measured_percent": 1.3}, {"method": "r²SCAN", "program": "our DFT code", "values": {"magnetic order": "antiferromagnetic", "spin moment of Yb": 0.47}, "volume_above_measured_percent": 4.2, "vCPU_hours": 1.1, "longest_run": "Our DFT code, r²SCAN single point with density of states (4 atoms, 1,372 k-points, spin-polarised): 4.0 min on 4 vCPUs (AMD EPYC)"}, {"method": "r²SCAN", "program": "VASP 6.6.1", "values": {"magnetic order": "antiferromagnetic", "spin moment of Yb": 0.44}, "volume_above_measured_percent": 4.2}, {"method": "r²SCAN+D3", "program": "our DFT code", "values": {"magnetic order": "antiferromagnetic", "spin moment of Yb": 0.48}, "volume_above_measured_percent": 2.1, "vCPU_hours": 1.0, "longest_run": "Our DFT code, r²SCAN+D3 relaxation (4 atoms, 2,048 k-points, spin-polarised, 4 steps): 2.0 min on 16 vCPUs (AMD EPYC)"}, {"method": "r²SCAN+D4", "program": "our DFT code", "values": {"magnetic order": "antiferromagnetic", "spin moment of Yb": 0.47}, "volume_above_measured_percent": 3.1, "vCPU_hours": 1.6, "longest_run": "Our DFT code, r²SCAN+D4 single point with band energies (4 atoms, 2,048 k-points, bands at 205 k-points, spin-polarised): 2.3 min on 16 vCPUs (AMD EPYC)"}, {"method": "r²SCAN+rVV10", "program": "our DFT code", "values": {"magnetic order": "antiferromagnetic", "spin moment of Yb": 0.48}, "volume_above_measured_percent": 2.5, "vCPU_hours": 0.91, "longest_run": "Our DFT code, r²SCAN+rVV10 single point (4 atoms, 864 k-points, spin-polarised, light settings): 68 s on 4 vCPUs (AMD EPYC)"}, {"method": "r²SCAN-L", "program": "VASP 6.6.1", "values": {"magnetic order": "none", "spin moment of Yb": 0.0}, "volume_above_measured_percent": 5.3}, {"method": "SCAN", "program": "VASP 6.6.1", "values": {"magnetic order": "none", "spin moment of Yb": 0.0}, "volume_above_measured_percent": 2.2}], "hybrid functionals": [{"method": "B3LYP", "program": "our DFT code", "qualified_as": {"magnetic order": "with moments that are too faint to trust"}, "values": {"magnetic order": "ferromagnetic", "spin moment of Yb": 0.14}, "volume_above_measured_percent": 14.5, "vCPU_hours": 13, "longest_run": "Our DFT code, B3LYP relaxation (4 atoms, 512 k-points, spin-polarised, 5 steps): 17 min on 16 vCPUs (AMD EPYC)"}, {"method": "HSE06", "program": "our DFT code", "qualified_as": {"magnetic order": "its energy against the other sort of order wasn't established"}, "values": {"magnetic order": "ferromagnetic", "spin moment of Yb": 0.96}, "volume_above_measured_percent": 5.1, "vCPU_hours": 11, "longest_run": "Our DFT code, HSE06 relaxation (4 atoms, 512 k-points, spin-polarised, 4 steps): 16 min on 16 vCPUs (AMD EPYC)"}, {"method": "HSE06+D3", "program": "our DFT code", "qualified_as": {"magnetic order": "its energy against the other sort of order wasn't established"}, "values": {"magnetic order": "ferromagnetic", "spin moment of Yb": 0.97}, "volume_above_measured_percent": -1.0, "vCPU_hours": 13, "longest_run": "Our DFT code, HSE06+D3 relaxation (4 atoms, 512 k-points, spin-polarised, 5 steps): 25 min on 16 vCPUs (AMD EPYC)"}, {"method": "HSEsol", "program": "our DFT code", "qualified_as": {"magnetic order": "its energy against the other sort of order wasn't established"}, "values": {"magnetic order": "ferromagnetic", "spin moment of Yb": 0.95}, "volume_above_measured_percent": 1.6, "vCPU_hours": 24, "longest_run": "Our DFT code, HSEsol single point (4 atoms, 512 k-points, spin-polarised): 47 min on 16 vCPUs (AMD EPYC)"}, {"method": "PBE0", "program": "our DFT code", "values": {"magnetic order": "none", "spin moment of Yb": 0.0}, "volume_above_measured_percent": 9.7, "vCPU_hours": 7.0, "longest_run": "Our DFT code, PBE0 single point (4 atoms, 512 k-points, spin-polarised): 7.3 min on 16 vCPUs (AMD EPYC)"}, {"method": "r²SCAN0", "program": "our DFT code", "qualified_as": {"magnetic order": "undecided"}, "values": {"magnetic order": "antiferromagnetic", "spin moment of Yb": 0.45}, "volume_above_measured_percent": 7.5, "vCPU_hours": 16, "longest_run": "Our DFT code, r²SCAN0 relaxation (4 atoms, 512 k-points, spin-polarised, 5 steps): 28 min on 16 vCPUs (AMD EPYC)"}, {"method": "r²SCANh", "program": "our DFT code", "qualified_as": {"magnetic order": "undecided"}, "values": {"magnetic order": "antiferromagnetic", "spin moment of Yb": 0.5}, "volume_above_measured_percent": 5.5, "vCPU_hours": 8.8, "longest_run": "Our DFT code, r²SCANh relaxation (4 atoms, 512 k-points, spin-polarised, 4 steps): 15 min on 16 vCPUs (AMD EPYC)"}]}, "without_a_value": [{"methods": ["LAK in VASP", "MS2 in VASP"], "why": "It gave no result. The electrons settled in another state when the bands were calculated."}, {"methods": ["linear response for U and V", "linear response for U and V in r²SCAN"], "why": "Our set-up doesn't run it: Linear response is set up here to give a U to the d shells of Sc to Cu, Y to Ag and Hf to Au, and this crystal has none of those."}]}